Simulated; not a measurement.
{"formula": "LaAl3", "space_group": "P6_3/mmc", "property": "formation and cohesive energy", "units": {"formation energy": "eV per atom", "cohesive energy": "eV per atom"}, "notes": ["A measured enthalpy of formation is usually for about 298 K, and from the elements in their standard states. It includes zero-point motion and the heat that the compound and its elements take up from 0 K, which a calculated formation energy leaves out.", "The starting structure is a calculated one from the Materials Project, with 8 atoms in the primitive cell.", "A method without structure_from relaxed the crystal itself. Its time sums all of its runs on this crystal, with any search of magnetic orders. A method with structure_from starts from that ground state, whose runs its time leaves out, and so does one with relaxed_again_from, which then relaxes the crystal by its own method. Runs on elements and free atoms, which many crystals share, are mostly left out too. Machines differ, so like runs' times can differ severalfold. K-points are counted before symmetry."], "measured": [{"quantity": "enthalpy of formation", "value": -0.456, "conditions": "give or take 0.021, by direct calorimetry, taken here to be of the form with space group P6_3/mmc", "source": "Borzone et al., Journal of Alloys and Compounds, 1997"}, {"quantity": "cohesive energy", "value": 4.14, "conditions": "as an enthalpy, which we made from the first enthalpy of formation above and the elements' measured enthalpies of atomisation at 298 K", "source": "for the elements, Li, A Compendium of Geochemistry, 2000, Table I-2, mostly from the NBS tables of 1982; Cox et al., CODATA Key Values for Thermodynamics, 1989", "remark": "Vibrations, and the free atoms' spin–orbit coupling, usually put such a value below the cohesive energy that is calculated without them, most of all with light or with heavy elements."}], "calculated": {"learned potentials": [{"method": "MACE-MPA-0 (a learned potential that was trained on PBE), at its own relaxed structure and not DFT's", "program": "UPET 0.3.1; MACE 0.3.16; ASE 3.30", "values": {"formation energy": -0.451}, "minus_measured": {"formation energy": 0.005}, "vCPU_hours": 0.47, "longest_run": "The learned potentials MACE-MPA-0, PET-MAD, PET-OMat and PET-OMATPES, relaxation in each (6 atoms): 46 s on 4 vCPUs (AMD EPYC)", "time_is_shared_with": ["PET-MAD", "PET-OMATPES", "PET-OMat"]}, {"method": "PET-MAD (a learned potential that was trained on r²SCAN), at its own relaxed structure and not DFT's", "program": "UPET 0.3.1; MACE 0.3.16; ASE 3.30", "values": {"formation energy": -0.5}, "minus_measured": {"formation energy": -0.044}, "vCPU_hours": 0.47, "longest_run": "The learned potentials MACE-MPA-0, PET-MAD, PET-OMat and PET-OMATPES, relaxation in each (6 atoms): 46 s on 4 vCPUs (AMD EPYC)", "time_is_shared_with": ["PET-OMATPES", "PET-OMat", "MACE-MPA-0"]}, {"method": "PET-OMat (a learned potential that was trained on PBE), at its own relaxed structure and not DFT's", "program": "UPET 0.3.1; MACE 0.3.16; ASE 3.30", "values": {"formation energy": -0.451}, "minus_measured": {"formation energy": 0.005}, "vCPU_hours": 0.47, "longest_run": "The learned potentials MACE-MPA-0, PET-MAD, PET-OMat and PET-OMATPES, relaxation in each (6 atoms): 46 s on 4 vCPUs (AMD EPYC)", "time_is_shared_with": ["PET-MAD", "PET-OMATPES", "MACE-MPA-0"]}, {"method": "PET-OMATPES (a learned potential that was trained on r²SCAN), at its own relaxed structure and not DFT's", "program": "UPET 0.3.1; MACE 0.3.16; ASE 3.30", "values": {"formation energy": -0.478}, "minus_measured": {"formation energy": -0.022}, "vCPU_hours": 0.47, "longest_run": "The learned potentials MACE-MPA-0, PET-MAD, PET-OMat and PET-OMATPES, relaxation in each (6 atoms): 46 s on 4 vCPUs (AMD EPYC)", "time_is_shared_with": ["PET-MAD", "PET-OMat", "MACE-MPA-0"]}], "the local density approximation": [{"method": "LDA", "program": "our DFT code", "notes": ["Its PAW files were made for PBE, and in tests two programs' LDA formation energies typically differed by 0.01 eV per atom, and by 0.02 in oxides."], "values": {"formation energy": -0.438}, "minus_measured": {"formation energy": 0.018}, "vCPU_hours": 0.1, "longest_run": "Our DFT code, LDA single point with band energies (8 atoms, 324 k-points, bands at 130 k-points): 27 s on 4 vCPUs (Intel Xeon)"}], "GGAs": [{"method": "AM05", "program": "VASP 6.6.1", "values": {"formation energy": -0.427}, "minus_measured": {"formation energy": 0.029}}, {"method": "BLYP", "program": "our DFT code", "values": {"formation energy": -0.504}, "minus_measured": {"formation energy": -0.048}, "vCPU_hours": 0.25, "longest_run": "Our DFT code, BLYP single point with band energies (8 atoms, 324 k-points, bands at 120 k-points): 26 s on 4 vCPUs (Intel Xeon)"}, {"method": "PBE", "program": "VASP 6.6.1", "values": {"formation energy": -0.452}, "minus_measured": {"formation energy": 0.004}}, {"method": "PBE", "program": "our DFT code", "values": {"formation energy": -0.447}, "minus_measured": {"formation energy": 0.009}, "vCPU_hours": 0.066, "longest_run": "Our DFT code, PBE relaxation (8 atoms, 288 k-points, 6 steps): 15 s on 4 vCPUs (AMD EPYC)"}, {"method": "PBEsol", "program": "our DFT code", "values": {"formation energy": -0.436}, "minus_measured": {"formation energy": 0.02}, "vCPU_hours": 0.078, "longest_run": "Our DFT code, PBEsol single point with band energies (8 atoms, 324 k-points, bands at 120 k-points): 16 s on 4 vCPUs (AMD EPYC)"}, {"method": "PBEsol", "program": "VASP 6.6.1", "values": {"formation energy": -0.441}, "minus_measured": {"formation energy": 0.015}}, {"method": "revPBE", "program": "our DFT code", "values": {"formation energy": -0.446}, "minus_measured": {"formation energy": 0.01}, "vCPU_hours": 0.072, "longest_run": "Our DFT code, revPBE relaxation (8 atoms, 288 k-points, 6 steps): 22 s on 4 vCPUs (Intel Xeon)"}, {"method": "RPBE", "program": "our DFT code", "values": {"formation energy": -0.446}, "minus_measured": {"formation energy": 0.01}, "vCPU_hours": 0.099, "longest_run": "Our DFT code, RPBE single point with band energies (8 atoms, 324 k-points, bands at 120 k-points): 31 s on 4 vCPUs (Intel Xeon)"}], "GGAs with dispersion forces": [{"method": "BEEF-vdW", "program": "VASP 6.6.1", "values": {"formation energy": -0.445}, "minus_measured": {"formation energy": 0.011}}, {"method": "optB86b-vdW", "program": "VASP 6.6.1", "values": {"formation energy": -0.464}, "minus_measured": {"formation energy": -0.008}}, {"method": "optB88-vdW", "program": "VASP 6.6.1", "values": {"formation energy": -0.488}, "minus_measured": {"formation energy": -0.032}}, {"method": "PBE+D3", "program": "our DFT code", "values": {"formation energy": -0.429}, "minus_measured": {"formation energy": 0.027}, "vCPU_hours": 0.1, "longest_run": "Our DFT code, PBE+D3 relaxation (8 atoms, 288 k-points, 6 steps): 21 s on 4 vCPUs (Intel Xeon)"}, {"method": "rev-vdW-DF2", "program": "VASP 6.6.1", "values": {"formation energy": -0.465}, "minus_measured": {"formation energy": -0.009}}, {"method": "revPBE+D3", "program": "our DFT code", "values": {"formation energy": -0.407}, "minus_measured": {"formation energy": 0.049}, "vCPU_hours": 0.11, "longest_run": "Our DFT code, revPBE+D3 single point with band energies (8 atoms, 324 k-points, bands at 130 k-points): 26 s on 4 vCPUs (Intel Xeon)"}, {"method": "rVV10", "program": "VASP 6.6.1", "values": {"formation energy": -0.443}, "minus_measured": {"formation energy": 0.013}}, {"method": "vdW-DF-cx", "program": "VASP 6.6.1", "values": {"formation energy": -0.452}, "minus_measured": {"formation energy": 0.004}}, {"method": "vdW-DF2", "program": "VASP 6.6.1", "values": {"formation energy": -0.497}, "minus_measured": {"formation energy": -0.041}}, {"method": "vdW-DF3-opt2", "program": "VASP 6.6.1", "values": {"formation energy": -0.465}, "minus_measured": {"formation energy": -0.009}}, {"method": "BEEF-vdW, with its ensemble's spread", "program": "VASP 6.6.1", "relaxed_again_from": "r²SCAN", "uncertainty_of_the_calculation": {"formation energy": 0.07}, "values": {"formation energy": -0.445}, "minus_measured": {"formation energy": 0.011}}], "meta-GGAs": [{"method": "LAK", "program": "VASP 6.6.1", "values": {"formation energy": -0.465}, "minus_measured": {"formation energy": -0.009}, "notes_on_the_results": {"notes": ["Its formation energy is from double hcp La (space group P6_3/mmc, antiferromagnetic in LAK, unlike the real metal) and fcc Al (space group Fm-3m)."]}}, {"method": "MS2", "program": "VASP 6.6.1", "values": {"formation energy": -0.464}, "minus_measured": {"formation energy": -0.008}}, {"method": "revTPSS", "program": "VASP 6.6.1", "notes": ["In our tests this functional took one or more elements, which it isn't run on, to energies that seem too low by over 0.1 eV per atom. A compound could do the same."], "values": {"formation energy": -0.444}, "minus_measured": {"formation energy": 0.012}}, {"method": "r²SCAN", "program": "our DFT code", "values": {"formation energy": -0.481, "cohesive energy": 4.16}, "minus_measured": {"formation energy": -0.025, "cohesive energy": 0.02}, "vCPU_hours": 0.082, "longest_run": "Our DFT code, r²SCAN single point with band energies (8 atoms, 324 k-points, bands at 130 k-points): 16 s on 4 vCPUs (AMD EPYC)"}, {"method": "r²SCAN", "program": "VASP 6.6.1", "values": {"formation energy": -0.483, "cohesive energy": 4.17}, "minus_measured": {"formation energy": -0.027, "cohesive energy": 0.03}}, {"method": "r²SCAN", "program": "ABINIT 10.8.3", "values": {"formation energy": -0.492}, "minus_measured": {"formation energy": -0.036}}, {"method": "r²SCAN+D3", "program": "our DFT code", "values": {"formation energy": -0.468}, "minus_measured": {"formation energy": -0.012}, "vCPU_hours": 0.11, "longest_run": "Our DFT code, r²SCAN+D3 single point with band energies (8 atoms, 324 k-points, bands at 130 k-points): 29 s on 4 vCPUs (Intel Xeon)"}, {"method": "r²SCAN+D4", "program": "our DFT code", "values": {"formation energy": -0.471}, "minus_measured": {"formation energy": -0.015}, "vCPU_hours": 0.13, "longest_run": "Our DFT code, r²SCAN+D4 single point with band energies (8 atoms, 324 k-points, bands at 130 k-points): 24 s on 4 vCPUs (Intel Xeon)"}, {"method": "r²SCAN+rVV10", "program": "our DFT code", "values": {"formation energy": -0.478, "cohesive energy": 4.34}, "minus_measured": {"formation energy": -0.022, "cohesive energy": 0.2}, "vCPU_hours": 0.2, "longest_run": "Our DFT code, r²SCAN+rVV10 single point (8 atoms, 704 k-points): 17 s on 4 vCPUs (Intel Xeon)"}, {"method": "SCAN", "program": "VASP 6.6.1", "values": {"formation energy": -0.477}, "minus_measured": {"formation energy": -0.021}}], "hybrid functionals": [{"method": "B3LYP", "program": "our DFT code", "values": {"formation energy": -0.578}, "minus_measured": {"formation energy": -0.122}, "vCPU_hours": 0.58, "longest_run": "Our DFT code, B3LYP relaxation (8 atoms, 96 k-points, 6 steps): 1.9 min on 16 vCPUs (AMD EPYC)"}, {"method": "HSE06", "program": "our DFT code", "values": {"formation energy": -0.525}, "minus_measured": {"formation energy": -0.069}, "vCPU_hours": 0.79, "longest_run": "Our DFT code, HSE06 relaxation (8 atoms, 96 k-points, 6 steps): 2.6 min on 16 vCPUs (Intel Xeon)"}, {"method": "HSE06", "program": "VASP 6.6.1", "values": {"formation energy": -0.533}, "minus_measured": {"formation energy": -0.077}}, {"method": "HSE06+D3", "program": "our DFT code", "values": {"formation energy": -0.51}, "minus_measured": {"formation energy": -0.054}, "vCPU_hours": 0.51, "longest_run": "Our DFT code, HSE06+D3 relaxation (8 atoms, 96 k-points, 6 steps): 72 s on 16 vCPUs (AMD EPYC)"}, {"method": "HSEsol", "program": "our DFT code", "values": {"formation energy": -0.522}, "minus_measured": {"formation energy": -0.066}, "vCPU_hours": 0.63, "longest_run": "Our DFT code, HSEsol relaxation (8 atoms, 96 k-points, 5 steps): 2.0 min on 16 vCPUs (Intel Xeon)"}, {"method": "PBE0", "program": "our DFT code", "values": {"formation energy": -0.548}, "minus_measured": {"formation energy": -0.092}, "vCPU_hours": 1.3, "longest_run": "Our DFT code, PBE0 relaxation (8 atoms, 96 k-points, 6 steps): 4.6 min on 16 vCPUs (Intel Xeon)"}, {"method": "r²SCAN0", "program": "our DFT code", "values": {"formation energy": -0.558}, "minus_measured": {"formation energy": -0.102}, "vCPU_hours": 0.53, "longest_run": "Our DFT code, r²SCAN0 relaxation (8 atoms, 96 k-points, 6 steps): 1.7 min on 16 vCPUs (AMD EPYC)"}, {"method": "r²SCANh", "program": "our DFT code", "values": {"formation energy": -0.512}, "minus_measured": {"formation energy": -0.056}, "vCPU_hours": 1.3, "longest_run": "Our DFT code, r²SCANh relaxation (8 atoms, 96 k-points, 6 steps): 4.4 min on 16 vCPUs (Intel Xeon)"}], "the RPA": [{"method": "RPA", "program": "VASP 6.6.1", "structure_from": "r²SCAN", "uncertainty_of_the_calculation": {"formation energy": 0.03}, "notes": ["The RPA's orbitals, r²SCAN's and not PBEsol's, were chosen here partly because they matched measured energies and volumes slightly better, in tests that may have included this crystal."], "values": {"formation energy": -0.49}, "minus_measured": {"formation energy": -0.03}}]}, "without_a_value": [{"methods": ["r²SCAN-L in VASP"], "why": "Our set-up doesn't run it."}, {"methods": ["OFR2 in VASP"], "why": "Our set-up doesn't run it."}, {"methods": ["AFQMC on cohesion, on r²SCAN in our DFT code"], "why": "Our set-up doesn't run it: AFQMC isn't set up for La, for want of an atomic dataset with which its Hartree–Fock and RPA parts are known to be sound."}, {"methods": ["diffusion Monte Carlo on cohesion, on r²SCAN in our DFT code"], "why": "Our set-up doesn't run it: As it's set up here, diffusion Monte Carlo takes only an insulator without moments, and this crystal isn't one."}]}